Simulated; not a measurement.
{"formula": "K2WO4", "space_group": "C2/m", "property": "cell", "units": {"volume": "Å³ per atom", "a": "Å", "b": "Å", "c": "Å", "β": "degrees"}, "notes": ["The measured volume is a single paper's, mostly at room temperature, and other papers' can differ from it by 1 or 2%.", "A calculated cell leaves out zero-point and thermal expansion, unless its method names them.", "The starting structure is a measured one from the Crystallography Open Database, with 14 atoms in the primitive cell.", "The ground states with a U are in PBE+U (U = 6.2 eV on W).", "The measured cell has been carried to the calculated one's setting, which needn't be its paper's.", "A method without structure_from relaxed the crystal itself. Its time sums all of its runs on this crystal, with any search of magnetic orders. A method with structure_from starts from that ground state, whose runs its time leaves out, and so does one with relaxed_again_from, which then relaxes the crystal by its own method. Runs on elements and free atoms, which many crystals share, are mostly left out too. Machines differ, so like runs' times can differ severalfold. K-points are counted before symmetry."], "measured": [{"quantity": "volume", "value": 18.36, "conditions": "at an unlisted temperature", "source": "Koster et al., Acta Crystallographica B 25, 1704, 1969; COD 2107025"}, {"quantity": "a", "value": 12.39, "conditions": "at an unlisted temperature", "source": "Koster et al., Acta Crystallographica B 25, 1704, 1969; COD 2107025"}, {"quantity": "b", "value": 6.105, "conditions": "at an unlisted temperature", "source": "Koster et al., Acta Crystallographica B 25, 1704, 1969; COD 2107025"}, {"quantity": "c", "value": 7.56, "conditions": "at an unlisted temperature", "source": "Koster et al., Acta Crystallographica B 25, 1704, 1969; COD 2107025"}, {"quantity": "β", "value": 115.96, "conditions": "at an unlisted temperature", "source": "Koster et al., Acta Crystallographica B 25, 1704, 1969; COD 2107025"}], "calculated": {"learned potentials": [{"method": "PET-MAD (a learned potential that was trained on r²SCAN), at its own relaxed structure and not DFT's", "program": "UPET 0.3.1; MACE 0.3.16; ASE 3.30", "calculation": "a look by learned potentials", "values": {"volume": 18.22}, "minus_measured": {"volume": -0.14}, "vCPU_hours": 0.68, "longest_run": "The learned potentials MACE-MPA-0, PET-MAD, PET-OMat and PET-OMATPES, relaxation in each (60 atoms): 1.7 min on 4 vCPUs (AMD EPYC)", "time_is_shared_with": ["PET-OMATPES"]}, {"method": "PET-OMATPES (a learned potential that was trained on r²SCAN), at its own relaxed structure and not DFT's", "program": "UPET 0.3.1; MACE 0.3.16; ASE 3.30", "calculation": "a look by learned potentials", "values": {"volume": 18.27}, "minus_measured": {"volume": -0.09}, "vCPU_hours": 0.68, "longest_run": "The learned potentials MACE-MPA-0, PET-MAD, PET-OMat and PET-OMATPES, relaxation in each (60 atoms): 1.7 min on 4 vCPUs (AMD EPYC)", "time_is_shared_with": ["PET-MAD"]}], "the local density approximation": [{"method": "LDA", "program": "our DFT code", "values": {"volume": 16.84, "a": 12.054, "b": 5.912, "c": 7.326, "β": 115.43}, "minus_measured": {"volume": -1.52, "a": -0.336, "b": -0.193, "c": -0.234, "β": -0.53}, "volume_above_measured_percent": -8.3, "vCPU_hours": 0.058, "longest_run": "Our DFT code, LDA single point with band energies (14 atoms, 48 k-points, bands at 107 k-points): 12 s on 4 vCPUs (AMD EPYC)"}], "GGAs": [{"method": "AM05", "program": "VASP 6.6.1", "values": {"volume": 18.9, "a": 12.468, "b": 6.209, "c": 7.62, "β": 116.23}, "minus_measured": {"volume": 0.54, "a": 0.078, "b": 0.104, "c": 0.06, "β": 0.27}, "volume_above_measured_percent": 2.9}, {"method": "BLYP", "program": "our DFT code", "values": {"volume": 20.02, "a": 12.656, "b": 6.365, "c": 7.764, "β": 116.34}, "minus_measured": {"volume": 1.66, "a": 0.266, "b": 0.26, "c": 0.204, "β": 0.38}, "volume_above_measured_percent": 9.0, "vCPU_hours": 0.056, "longest_run": "Our DFT code, BLYP single point (14 atoms, 144 k-points): 11 s on 4 vCPUs (AMD EPYC)"}, {"method": "PBE", "program": "VASP 6.6.1", "values": {"volume": 19.33, "a": 12.557, "b": 6.254, "c": 7.681, "β": 116.2}, "minus_measured": {"volume": 0.97, "a": 0.167, "b": 0.149, "c": 0.121, "β": 0.24}, "volume_above_measured_percent": 5.3}, {"method": "PBE", "program": "our DFT code", "values": {"volume": 19.33, "a": 12.546, "b": 6.257, "c": 7.68, "β": 116.17}, "minus_measured": {"volume": 0.97, "a": 0.156, "b": 0.152, "c": 0.12, "β": 0.21}, "volume_above_measured_percent": 5.2, "vCPU_hours": 0.051, "longest_run": "Our DFT code, PBE single point (14 atoms, 144 k-points): 12 s on 4 vCPUs (AMD EPYC)"}, {"method": "PBEsol", "program": "our DFT code", "values": {"volume": 18.15, "a": 12.323, "b": 6.101, "c": 7.519, "β": 115.96}, "minus_measured": {"volume": -0.21, "a": -0.067, "b": -0.004, "c": -0.041, "β": 0.0}, "volume_above_measured_percent": -1.1, "vCPU_hours": 0.049, "longest_run": "Our DFT code, PBEsol single point (14 atoms, 180 k-points): 12 s on 4 vCPUs (AMD EPYC)"}, {"method": "PBEsol", "program": "VASP 6.6.1", "values": {"volume": 18.15, "a": 12.325, "b": 6.098, "c": 7.52, "β": 115.97}, "minus_measured": {"volume": -0.21, "a": -0.065, "b": -0.007, "c": -0.04, "β": 0.01}, "volume_above_measured_percent": -1.2}, {"method": "revPBE", "program": "our DFT code", "values": {"volume": 20.73, "a": 12.795, "b": 6.435, "c": 7.857, "β": 116.18}, "minus_measured": {"volume": 2.37, "a": 0.405, "b": 0.33, "c": 0.297, "β": 0.22}, "volume_above_measured_percent": 12.9, "vCPU_hours": 0.059, "longest_run": "Our DFT code, revPBE relaxation (14 atoms, 36 k-points, 7 steps): 12 s on 4 vCPUs (AMD EPYC)"}, {"method": "RPBE", "program": "our DFT code", "values": {"volume": 21.01, "a": 12.84, "b": 6.465, "c": 7.893, "β": 116.1}, "minus_measured": {"volume": 2.65, "a": 0.45, "b": 0.36, "c": 0.333, "β": 0.14}, "volume_above_measured_percent": 14.4, "vCPU_hours": 0.066, "longest_run": "Our DFT code, RPBE relaxation (14 atoms, 36 k-points, 7 steps): 13 s on 4 vCPUs (AMD EPYC)"}], "GGAs with dispersion forces": [{"method": "BEEF-vdW", "program": "VASP 6.6.1", "values": {"volume": 19.78, "a": 12.664, "b": 6.281, "c": 7.748, "β": 116.01}, "minus_measured": {"volume": 1.42, "a": 0.274, "b": 0.176, "c": 0.188, "β": 0.05}, "volume_above_measured_percent": 7.7}, {"method": "optB86b-vdW", "program": "VASP 6.6.1", "values": {"volume": 18.18, "a": 12.353, "b": 6.07, "c": 7.527, "β": 115.58}, "minus_measured": {"volume": -0.18, "a": -0.037, "b": -0.035, "c": -0.033, "β": -0.38}, "volume_above_measured_percent": -1.0}, {"method": "optB88-vdW", "program": "VASP 6.6.1", "values": {"volume": 18.18, "a": 12.349, "b": 6.072, "c": 7.527, "β": 115.59}, "minus_measured": {"volume": -0.18, "a": -0.041, "b": -0.033, "c": -0.033, "β": -0.37}, "volume_above_measured_percent": -1.0}, {"method": "PBE+D3", "program": "our DFT code", "values": {"volume": 18.43, "a": 12.392, "b": 6.119, "c": 7.554, "β": 115.75}, "minus_measured": {"volume": 0.07, "a": 0.002, "b": 0.014, "c": -0.006, "β": -0.21}, "volume_above_measured_percent": 0.4, "vCPU_hours": 0.05, "longest_run": "Our DFT code, PBE+D3 single point (14 atoms, 180 k-points): 13 s on 4 vCPUs (AMD EPYC)"}, {"method": "rev-vdW-DF2", "program": "VASP 6.6.1", "values": {"volume": 18.28, "a": 12.371, "b": 6.089, "c": 7.543, "β": 115.7}, "minus_measured": {"volume": -0.08, "a": -0.019, "b": -0.016, "c": -0.017, "β": -0.26}, "volume_above_measured_percent": -0.4}, {"method": "revPBE+D3", "program": "our DFT code", "values": {"volume": 18.85, "a": 12.479, "b": 6.166, "c": 7.606, "β": 115.61}, "minus_measured": {"volume": 0.49, "a": 0.089, "b": 0.061, "c": 0.046, "β": -0.35}, "volume_above_measured_percent": 2.7, "vCPU_hours": 0.053, "longest_run": "Our DFT code, revPBE+D3 single point (14 atoms, 180 k-points): 13 s on 4 vCPUs (AMD EPYC)"}, {"method": "rVV10", "program": "VASP 6.6.1", "values": {"volume": 18.22, "a": 12.363, "b": 6.081, "c": 7.526, "β": 115.63}, "minus_measured": {"volume": -0.14, "a": -0.027, "b": -0.024, "c": -0.034, "β": -0.33}, "volume_above_measured_percent": -0.8}, {"method": "vdW-DF-cx", "program": "VASP 6.6.1", "values": {"volume": 18.38, "a": 12.386, "b": 6.107, "c": 7.551, "β": 115.7}, "minus_measured": {"volume": 0.02, "a": -0.004, "b": 0.002, "c": -0.009, "β": -0.26}, "volume_above_measured_percent": 0.1}, {"method": "vdW-DF2", "program": "VASP 6.6.1", "values": {"volume": 19.19, "a": 12.547, "b": 6.213, "c": 7.669, "β": 116.01}, "minus_measured": {"volume": 0.83, "a": 0.157, "b": 0.108, "c": 0.109, "β": 0.05}, "volume_above_measured_percent": 4.5}, {"method": "vdW-DF3-opt2", "program": "VASP 6.6.1", "values": {"volume": 18.03, "a": 12.321, "b": 6.054, "c": 7.508, "β": 115.63}, "minus_measured": {"volume": -0.33, "a": -0.069, "b": -0.051, "c": -0.052, "β": -0.33}, "volume_above_measured_percent": -1.8}], "meta-GGAs": [{"method": "LAK", "program": "VASP 6.6.1", "values": {"volume": 17.99, "a": 12.321, "b": 6.049, "c": 7.508, "β": 115.8}, "minus_measured": {"volume": -0.37, "a": -0.069, "b": -0.056, "c": -0.052, "β": -0.16}, "volume_above_measured_percent": -2.0}, {"method": "MS2", "program": "VASP 6.6.1", "values": {"volume": 18.38, "a": 12.38, "b": 6.117, "c": 7.558, "β": 115.94}, "minus_measured": {"volume": 0.02, "a": -0.01, "b": 0.012, "c": -0.002, "β": -0.02}, "volume_above_measured_percent": 0.1}, {"method": "revTPSS", "program": "VASP 6.6.1", "values": {"volume": 18.94, "a": 12.501, "b": 6.196, "c": 7.627, "β": 116.17}, "minus_measured": {"volume": 0.58, "a": 0.111, "b": 0.091, "c": 0.067, "β": 0.21}, "volume_above_measured_percent": 3.1}, {"method": "r²SCAN", "program": "our DFT code", "values": {"volume": 18.26, "a": 12.377, "b": 6.088, "c": 7.536, "β": 115.78}, "minus_measured": {"volume": -0.1, "a": -0.013, "b": -0.017, "c": -0.024, "β": -0.18}, "volume_above_measured_percent": -0.5, "vCPU_hours": 0.12, "longest_run": "Our DFT code, r²SCAN single point (14 atoms, 36 k-points, spin-polarised): 11 s on 4 vCPUs (AMD EPYC)"}, {"method": "r²SCAN", "program": "VASP 6.6.1", "values": {"volume": 18.26, "a": 12.376, "b": 6.09, "c": 7.535, "β": 115.79}, "minus_measured": {"volume": -0.1, "a": -0.014, "b": -0.015, "c": -0.025, "β": -0.17}, "volume_above_measured_percent": -0.6}, {"method": "r²SCAN", "program": "ABINIT 10.8.3", "values": {"volume": 18.36, "a": 12.4, "b": 6.1, "c": 7.549, "β": 115.78}, "minus_measured": {"volume": 0.0, "a": 0.01, "b": -0.005, "c": -0.011, "β": -0.18}, "volume_above_measured_percent": 0.0}, {"method": "r²SCAN+D3", "program": "our DFT code", "values": {"volume": 17.87, "a": 12.301, "b": 6.031, "c": 7.465, "β": 115.38}, "minus_measured": {"volume": -0.49, "a": -0.089, "b": -0.074, "c": -0.095, "β": -0.58}, "volume_above_measured_percent": -2.7, "vCPU_hours": 0.1, "longest_run": "Our DFT code, r²SCAN+D3 relaxation (14 atoms, 36 k-points, 5 steps): 12 s on 4 vCPUs (AMD EPYC)"}, {"method": "r²SCAN+D4", "program": "our DFT code", "values": {"volume": 18.03, "a": 12.334, "b": 6.055, "c": 7.494, "β": 115.59}, "minus_measured": {"volume": -0.33, "a": -0.056, "b": -0.05, "c": -0.066, "β": -0.37}, "volume_above_measured_percent": -1.8, "vCPU_hours": 0.11, "longest_run": "Our DFT code, r²SCAN+D4 relaxation (14 atoms, 36 k-points, 5 steps): 13 s on 4 vCPUs (AMD EPYC)"}, {"method": "r²SCAN+rVV10", "program": "our DFT code", "values": {"volume": 17.75, "a": 12.291, "b": 6.006, "c": 7.434, "β": 115.11}, "minus_measured": {"volume": -0.61, "a": -0.099, "b": -0.099, "c": -0.126, "β": -0.85}, "volume_above_measured_percent": -3.4, "vCPU_hours": 0.13, "longest_run": "Our DFT code, r²SCAN+rVV10 single point (14 atoms, 36 k-points, spin-polarised): 10 s on 4 vCPUs (AMD EPYC)"}, {"method": "SCAN", "program": "VASP 6.6.1", "values": {"volume": 17.95, "a": 12.299, "b": 6.048, "c": 7.505, "β": 115.83}, "minus_measured": {"volume": -0.41, "a": -0.091, "b": -0.057, "c": -0.055, "β": -0.13}, "volume_above_measured_percent": -2.3}], "functionals with a Hubbard U": [{"method": "PBE+U", "program": "our DFT code", "values": {"volume": 19.41, "a": 12.566, "b": 6.277, "c": 7.683, "β": 116.27}, "minus_measured": {"volume": 1.05, "a": 0.176, "b": 0.172, "c": 0.123, "β": 0.31}, "volume_above_measured_percent": 5.7, "vCPU_hours": 0.082, "longest_run": "Our DFT code, PBE+U relaxation (14 atoms, 36 k-points, 6 steps): 12 s on 4 vCPUs (AMD EPYC)"}], "hybrid functionals": [{"method": "B3LYP", "program": "our DFT code", "values": {"volume": 19.33, "a": 12.536, "b": 6.278, "c": 7.676, "β": 116.37}, "minus_measured": {"volume": 0.97, "a": 0.146, "b": 0.173, "c": 0.116, "β": 0.41}, "volume_above_measured_percent": 5.3, "vCPU_hours": 0.29, "longest_run": "Our DFT code, B3LYP relaxation (14 atoms, 16 k-points, 6 steps): 28 s on 16 vCPUs (AMD EPYC)"}, {"method": "HSE06", "program": "our DFT code", "values": {"volume": 18.85, "a": 12.46, "b": 6.201, "c": 7.614, "β": 116.23}, "minus_measured": {"volume": 0.49, "a": 0.07, "b": 0.096, "c": 0.054, "β": 0.27}, "volume_above_measured_percent": 2.6, "vCPU_hours": 0.42, "longest_run": "Our DFT code, HSE06 relaxation (14 atoms, 16 k-points, 6 steps): 35 s on 16 vCPUs (AMD EPYC)"}, {"method": "HSE06", "program": "VASP 6.6.1", "values": {"volume": 18.83, "a": 12.454, "b": 6.198, "c": 7.617, "β": 116.29}, "minus_measured": {"volume": 0.47, "a": 0.064, "b": 0.093, "c": 0.057, "β": 0.33}, "volume_above_measured_percent": 2.5}, {"method": "HSE06+D3", "program": "our DFT code", "values": {"volume": 17.71, "a": 12.254, "b": 6.021, "c": 7.451, "β": 115.55}, "minus_measured": {"volume": -0.65, "a": -0.136, "b": -0.084, "c": -0.109, "β": -0.41}, "volume_above_measured_percent": -3.5, "vCPU_hours": 0.29, "longest_run": "Our DFT code, HSE06+D3 relaxation (14 atoms, 16 k-points, 5 steps): 16 s on 16 vCPUs (AMD EPYC)"}, {"method": "HSEsol", "program": "our DFT code", "values": {"volume": 17.98, "a": 12.289, "b": 6.087, "c": 7.493, "β": 116.05}, "minus_measured": {"volume": -0.38, "a": -0.101, "b": -0.018, "c": -0.067, "β": 0.09}, "volume_above_measured_percent": -2.1, "vCPU_hours": 0.81, "longest_run": "Our DFT code, HSEsol relaxation (14 atoms, 16 k-points, 6 steps): 2.0 min on 16 vCPUs (AMD EPYC)"}, {"method": "PBE0", "program": "our DFT code", "values": {"volume": 18.82, "a": 12.455, "b": 6.198, "c": 7.609, "β": 116.23}, "minus_measured": {"volume": 0.46, "a": 0.065, "b": 0.093, "c": 0.049, "β": 0.27}, "volume_above_measured_percent": 2.5, "vCPU_hours": 0.27, "longest_run": "Our DFT code, PBE0 relaxation (14 atoms, 16 k-points, 6 steps): 16 s on 16 vCPUs (AMD EPYC)"}, {"method": "r²SCAN0", "program": "our DFT code", "values": {"volume": 18.12, "a": 12.343, "b": 6.082, "c": 7.511, "β": 115.9}, "minus_measured": {"volume": -0.24, "a": -0.047, "b": -0.023, "c": -0.049, "β": -0.06}, "volume_above_measured_percent": -1.3, "vCPU_hours": 0.27, "longest_run": "Our DFT code, r²SCAN0 relaxation (14 atoms, 16 k-points, 5 steps): 20 s on 16 vCPUs (AMD EPYC)"}, {"method": "r²SCANh", "program": "our DFT code", "values": {"volume": 18.2, "a": 12.364, "b": 6.085, "c": 7.52, "β": 115.76}, "minus_measured": {"volume": -0.16, "a": -0.026, "b": -0.02, "c": -0.04, "β": -0.2}, "volume_above_measured_percent": -0.9, "vCPU_hours": 0.32, "longest_run": "Our DFT code, r²SCANh relaxation (14 atoms, 16 k-points, 5 steps): 24 s on 16 vCPUs (Intel Xeon)"}]}, "without_a_value": [{"methods": ["r²SCAN-L in VASP"], "why": "Our set-up doesn't run it."}, {"methods": ["OFR2 in VASP"], "why": "Our set-up doesn't run it."}]}